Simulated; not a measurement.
{"formula": "GdMnO3", "space_group": "Pnma", "property": "magnetic order and moments", "units": {}, "notes": ["A real order can be non-collinear, or repeat over a longer distance than any of the few arrangements that are calculated.", "A calculated order is given here only by its sort, so an antiferromagnetic one may have another pattern than the measured one.", "The measured volume is a single paper's, mostly at room temperature, and other papers' can differ from it by 1 or 2%.", "The starting structure is a measured one from the Crystallography Open Database, with 20 atoms in the primitive cell.", "The ground states with a U are in r²SCAN+U (U = 1.7 eV on Mn) and PBE+U (U = 3.9 eV on Mn).", "Each ground state has the lowest of a few collinear magnetic orders, which needn't be the real crystal's.", "A method without structure_from relaxed the crystal itself. Its time sums all of its runs on this crystal, with any search of magnetic orders. A method with structure_from starts from that ground state, whose runs its time leaves out, and so does one with relaxed_again_from, which then relaxes the crystal by its own method. Runs on elements and free atoms, which many crystals share, are mostly left out too. Machines differ, so like runs' times can differ severalfold. K-points are counted before symmetry."], "notes_on_several_methods": [{"methods": ["LDA, among collinear orders", "AM05, among collinear orders", "PBEsol, among collinear orders", "optB86b-vdW, among collinear orders", "optB88-vdW, among collinear orders", "PBE+D3, among collinear orders", "rev-vdW-DF2, among collinear orders", "revPBE+D3, among collinear orders", "vdW-DF-cx, among collinear orders", "vdW-DF3-opt2, among collinear orders", "r²SCAN+D3, among collinear orders", "r²SCAN+rVV10, among collinear orders"], "note": "The ground state's runs didn't search the filling of the open d or f shell, so a state of lower energy, perhaps with a gap, may have been missed."}], "measured": [{"quantity": "magnetic order of Gd", "value": "antiferromagnetic", "conditions": "of the Gd moments, quadrupling the 5.9 Å axis, at 1.6 K, by resonant magnetic x-ray scattering, on a single crystal", "source": "Feyerherm et al., arXiv:0902.3911, 2009"}, {"quantity": "magnetic order of Mn", "value": "antiferromagnetic", "conditions": "of the Mn moments, in an A-type pattern, at 10 K", "source": "quoted by Kida et al., arXiv:0904.4796, 2009"}], "calculated": {"the local density approximation": [{"method": "LDA, among collinear orders", "program": "our DFT code", "values": {"magnetic order of Gd": "ferrimagnetic", "magnetic order of Mn": "ferrimagnetic"}, "volume_above_measured_percent": -9.3, "vCPU_hours": 4.9, "longest_run": "Our DFT code, LDA single point (20 atoms, 96 k-points, spin-polarised, light settings): 3.0 min on 4 vCPUs (Intel Xeon)"}], "GGAs": [{"method": "AM05, among collinear orders", "program": "VASP 6.6.1", "values": {"magnetic order of Gd": "ferrimagnetic", "magnetic order of Mn": "ferrimagnetic"}, "volume_above_measured_percent": -3.4}, {"method": "BLYP, among collinear orders", "program": "our DFT code", "values": {"magnetic order of Gd": "antiferromagnetic", "magnetic order of Mn": "antiferromagnetic"}, "volume_above_measured_percent": 6.4, "vCPU_hours": 4.4, "longest_run": "Our DFT code, BLYP single point with band energies (40 atoms, 80 k-points, bands at 111 k-points, spin-polarised): 3.0 min on 16 vCPUs (AMD EPYC)", "notes_on_the_results": {"notes": ["Its relaxed structure has space group P2_12_12_1."]}}, {"method": "PBE, among collinear orders", "program": "our DFT code", "values": {"magnetic order of Gd": "antiferromagnetic", "magnetic order of Mn": "antiferromagnetic"}, "volume_above_measured_percent": 1.9, "vCPU_hours": 5.7, "longest_run": "Our DFT code, PBE single point with band energies (40 atoms, 96 k-points, bands at 100 k-points, spin-polarised): 2.6 min on 16 vCPUs (AMD EPYC)"}, {"method": "PBEsol, among collinear orders", "program": "our DFT code", "values": {"magnetic order of Gd": "ferrimagnetic", "magnetic order of Mn": "ferrimagnetic"}, "volume_above_measured_percent": -3.8, "vCPU_hours": 3.9, "longest_run": "Our DFT code, PBEsol single point (20 atoms, 90 k-points, spin-polarised, light settings): 65 s on 4 vCPUs (Intel Xeon)"}, {"method": "revPBE, among collinear orders", "program": "our DFT code", "values": {"magnetic order of Gd": "ferrimagnetic", "magnetic order of Mn": "ferrimagnetic"}, "volume_above_measured_percent": 4.9, "vCPU_hours": 2.9, "longest_run": "Our DFT code, revPBE single point (20 atoms, 160 k-points, spin-polarised): 76 s on 4 vCPUs (Intel Xeon)"}, {"method": "RPBE, among collinear orders", "program": "our DFT code", "values": {"magnetic order of Gd": "ferrimagnetic", "magnetic order of Mn": "ferrimagnetic"}, "volume_above_measured_percent": 5.9, "vCPU_hours": 3.0, "longest_run": "Our DFT code, RPBE single point (20 atoms, 160 k-points, spin-polarised): 66 s on 4 vCPUs (Intel Xeon)"}], "GGAs with dispersion forces": [{"method": "BEEF-vdW, among collinear orders", "program": "VASP 6.6.1", "values": {"magnetic order of Gd": "ferrimagnetic", "magnetic order of Mn": "ferrimagnetic"}, "volume_above_measured_percent": 4.5}, {"method": "optB86b-vdW, among collinear orders", "program": "VASP 6.6.1", "values": {"magnetic order of Gd": "ferrimagnetic", "magnetic order of Mn": "ferrimagnetic"}, "volume_above_measured_percent": -1.9}, {"method": "optB88-vdW, among collinear orders", "program": "VASP 6.6.1", "values": {"magnetic order of Gd": "ferrimagnetic", "magnetic order of Mn": "ferrimagnetic"}, "volume_above_measured_percent": -0.5}, {"method": "PBE+D3, among collinear orders", "program": "our DFT code", "values": {"magnetic order of Gd": "ferrimagnetic", "magnetic order of Mn": "ferrimagnetic"}, "volume_above_measured_percent": -1.6, "vCPU_hours": 4.6, "longest_run": "Our DFT code, PBE+D3 relaxation (20 atoms, 180 k-points, spin-polarised, 9 steps): 80 s on 16 vCPUs (Intel Xeon)"}, {"method": "rev-vdW-DF2, among collinear orders", "program": "VASP 6.6.1", "values": {"magnetic order of Gd": "ferrimagnetic", "magnetic order of Mn": "ferrimagnetic"}, "volume_above_measured_percent": -1.5}, {"method": "revPBE+D3, among collinear orders", "program": "our DFT code", "values": {"magnetic order of Gd": "ferrimagnetic", "magnetic order of Mn": "ferrimagnetic"}, "volume_above_measured_percent": -1.3, "vCPU_hours": 5.0, "longest_run": "Our DFT code, revPBE+D3 relaxation (20 atoms, 180 k-points, spin-polarised, 8 steps): 2.4 min on 16 vCPUs (Intel Xeon)"}, {"method": "rVV10, among collinear orders", "program": "VASP 6.6.1", "qualified_as": {"magnetic order of Gd": "undecided", "magnetic order of Mn": "undecided"}, "caution": "Some of these results are doubtful; see the notes after them.", "values": {"magnetic order of Gd": "antiferromagnetic", "magnetic order of Mn": "antiferromagnetic"}, "volume_above_measured_percent": 2.8, "notes_on_the_results": {"notes": ["The order that is lowest in the list has no final run to set against this one, so the pattern of the opposed spins is in doubt."]}}, {"method": "vdW-DF-cx, among collinear orders", "program": "VASP 6.6.1", "values": {"magnetic order of Gd": "ferrimagnetic", "magnetic order of Mn": "ferrimagnetic"}, "volume_above_measured_percent": -2.9}, {"method": "vdW-DF2, among collinear orders", "program": "VASP 6.6.1", "qualified_as": {"magnetic order of Gd": "undecided", "magnetic order of Mn": "undecided"}, "values": {"magnetic order of Gd": "antiferromagnetic", "magnetic order of Mn": "antiferromagnetic"}, "volume_above_measured_percent": 8.3}, {"method": "vdW-DF3-opt2, among collinear orders", "program": "VASP 6.6.1", "values": {"magnetic order of Gd": "ferrimagnetic", "magnetic order of Mn": "ferrimagnetic"}, "volume_above_measured_percent": -2.0}], "meta-GGAs": [{"method": "LAK, among collinear orders", "program": "VASP 6.6.1", "values": {"magnetic order of Gd": "ferrimagnetic", "magnetic order of Mn": "ferrimagnetic"}, "volume_above_measured_percent": 3.3}, {"method": "r²SCAN+D3, among collinear orders", "program": "our DFT code", "qualified_as": {"magnetic order of Gd": "undecided", "magnetic order of Mn": "undecided"}, "values": {"magnetic order of Gd": "ferrimagnetic", "magnetic order of Mn": "ferrimagnetic"}, "volume_above_measured_percent": -1.0, "vCPU_hours": 5.1, "longest_run": "Our DFT code, r²SCAN+D3 single point (40 atoms, 200 k-points, spin-polarised): 3.7 min on 16 vCPUs (AMD EPYC)"}, {"method": "r²SCAN+D4, among collinear orders", "program": "our DFT code", "values": {"magnetic order of Gd": "ferrimagnetic", "magnetic order of Mn": "ferrimagnetic"}, "volume_above_measured_percent": -0.8, "vCPU_hours": 5.7, "longest_run": "Our DFT code, r²SCAN+D4 single point (40 atoms, 200 k-points, spin-polarised): 4.8 min on 16 vCPUs (Intel Xeon)"}, {"method": "r²SCAN+rVV10, among collinear orders", "program": "our DFT code", "qualified_as": {"magnetic order of Gd": "undecided", "magnetic order of Mn": "undecided"}, "values": {"magnetic order of Gd": "ferrimagnetic", "magnetic order of Mn": "ferrimagnetic"}, "volume_above_measured_percent": -1.2, "vCPU_hours": 5.1, "longest_run": "Our DFT code, r²SCAN+rVV10 single point (40 atoms, 200 k-points, spin-polarised): 3.4 min on 16 vCPUs (AMD EPYC)"}, {"method": "r²SCAN, among collinear orders", "program": "our DFT code", "values": {"magnetic order of Gd": "ferrimagnetic", "magnetic order of Mn": "ferrimagnetic"}, "volume_above_measured_percent": -0.1, "vCPU_hours": 4.0, "longest_run": "Our DFT code, r²SCAN relaxation (40 atoms, 36 k-points, spin-polarised, 5 steps): 1.9 min on 16 vCPUs (AMD EPYC)"}, {"method": "r²SCAN, among collinear orders", "program": "VASP 6.6.1", "values": {"magnetic order of Gd": "ferrimagnetic", "magnetic order of Mn": "ferrimagnetic"}, "volume_above_measured_percent": 0.0}], "functionals with a Hubbard U": [{"method": "PBE+U, among collinear orders", "program": "our DFT code", "values": {"magnetic order of Gd": "ferrimagnetic", "magnetic order of Mn": "ferrimagnetic"}, "volume_above_measured_percent": 4.1, "vCPU_hours": 2.9, "longest_run": "Our DFT code, PBE+U single point (20 atoms, 54 k-points, spin-polarised, light settings): 84 s on 4 vCPUs (Intel Xeon)"}, {"method": "r²SCAN+U, among collinear orders", "program": "our DFT code", "values": {"magnetic order of Gd": "ferrimagnetic", "magnetic order of Mn": "ferrimagnetic"}, "volume_above_measured_percent": 0.6, "vCPU_hours": 2.5, "longest_run": "Our DFT code, r²SCAN+U single point with band energies (20 atoms, 160 k-points, bands at 13 k-points, spin-polarised): 2.9 min on 4 vCPUs (AMD EPYC 7R43)"}], "hybrid functionals": [{"method": "B3LYP, among a few collinear orders from r²SCAN's search", "program": "our DFT code", "values": {"magnetic order of Gd": "ferrimagnetic", "magnetic order of Mn": "ferrimagnetic"}, "volume_above_measured_percent": 3.5, "vCPU_hours": 11, "longest_run": "Our DFT code, B3LYP relaxation (20 atoms, 32 k-points, spin-polarised, 7 steps): 7.4 min on 16 vCPUs (Intel Xeon)"}, {"method": "HSE06+D3, among a few collinear orders from r²SCAN's search", "program": "our DFT code", "qualified_as": {"magnetic order of Gd": "undecided", "magnetic order of Mn": "undecided"}, "values": {"magnetic order of Gd": "ferrimagnetic", "magnetic order of Mn": "ferrimagnetic"}, "volume_above_measured_percent": -2.3, "vCPU_hours": 18, "longest_run": "Our DFT code, HSE06+D3 relaxation (20 atoms, 64 k-points, spin-polarised, 5 steps): 6.9 min on 16 vCPUs (Intel Xeon)"}, {"method": "HSE06, among a few collinear orders from r²SCAN's search", "program": "our DFT code", "values": {"magnetic order of Gd": "ferrimagnetic", "magnetic order of Mn": "ferrimagnetic"}, "volume_above_measured_percent": 0.3, "vCPU_hours": 9.4, "longest_run": "Our DFT code, HSE06 single point (20 atoms, 32 k-points, spin-polarised): 4.8 min on 16 vCPUs (Intel Xeon)"}, {"method": "HSEsol, among a few collinear orders from r²SCAN's search", "program": "our DFT code", "values": {"magnetic order of Gd": "ferrimagnetic", "magnetic order of Mn": "ferrimagnetic"}, "volume_above_measured_percent": -2.5, "vCPU_hours": 17, "longest_run": "Our DFT code, HSEsol relaxation (20 atoms, 32 k-points, spin-polarised, 8 steps): 16 min on 16 vCPUs (Intel Xeon)"}, {"method": "PBE0, among a few collinear orders from r²SCAN's search", "program": "our DFT code", "values": {"magnetic order of Gd": "ferrimagnetic", "magnetic order of Mn": "ferrimagnetic"}, "volume_above_measured_percent": 0.3, "vCPU_hours": 11, "longest_run": "Our DFT code, PBE0 relaxation (20 atoms, 32 k-points, spin-polarised, 5 steps): 5.6 min on 16 vCPUs (Intel Xeon)"}, {"method": "r²SCAN0, among a few collinear orders from r²SCAN's search", "program": "our DFT code", "values": {"magnetic order of Gd": "ferrimagnetic", "magnetic order of Mn": "ferrimagnetic"}, "volume_above_measured_percent": -0.9, "vCPU_hours": 10, "longest_run": "Our DFT code, r²SCAN0 single point (20 atoms, 32 k-points, spin-polarised): 5.1 min on 16 vCPUs (Intel Xeon)"}, {"method": "r²SCANh, among a few collinear orders from r²SCAN's search", "program": "our DFT code", "values": {"magnetic order of Gd": "ferrimagnetic", "magnetic order of Mn": "ferrimagnetic"}, "volume_above_measured_percent": -0.4, "vCPU_hours": 9.1, "longest_run": "Our DFT code, r²SCANh single point (20 atoms, 32 k-points, spin-polarised): 4.4 min on 16 vCPUs (Intel Xeon)"}]}, "without_a_value": [{"methods": ["SCAN in VASP"], "why": "Our set-up doesn't run it."}, {"methods": ["revTPSS in VASP"], "why": "Our set-up doesn't run it."}, {"methods": ["MS2 in VASP"], "why": "Our set-up doesn't run it."}, {"methods": ["OFR2 in VASP"], "why": "Our set-up doesn't run it."}]}